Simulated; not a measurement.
{"formula": "BaClF", "space_group": "P4/nmm", "property": "cell", "units": {"volume": "Å³ per atom", "a": "Å", "c": "Å"}, "notes": ["The measured volume is a single paper's, mostly at room temperature, and other papers' can differ from it by 1 or 2%.", "A calculated cell leaves out zero-point and thermal expansion, unless its method names them.", "The starting structure is a measured one from the Crystallography Open Database, with 6 atoms in the primitive cell.", "A method without structure_from relaxed the crystal itself. Its time sums all of its runs on this crystal, with any search of magnetic orders. A method with structure_from starts from that ground state, whose runs its time leaves out, and so does one with relaxed_again_from, which then relaxes the crystal by its own method. Runs on elements and free atoms, which many crystals share, are mostly left out too. Machines differ, so like runs' times can differ severalfold. K-points are counted before symmetry."], "measured": [{"quantity": "volume", "value": 23.25, "conditions": "at an unlisted temperature", "source": "Sauvage, Acta Crystallographica B, 1974; COD 9013891"}, {"quantity": "a", "value": 4.394, "conditions": "at an unlisted temperature", "source": "Sauvage, Acta Crystallographica B, 1974; COD 9013891"}, {"quantity": "c", "value": 7.225, "conditions": "at an unlisted temperature", "source": "Sauvage, Acta Crystallographica B, 1974; COD 9013891"}], "calculated": {"the local density approximation": [{"method": "LDA", "program": "our DFT code", "values": {"volume": 21.52, "a": 4.282, "c": 7.042}, "minus_measured": {"volume": -1.73, "a": -0.112, "c": -0.183}, "volume_above_measured_percent": -7.4, "vCPU_hours": 0.02, "longest_run": "Our DFT code, LDA relaxation (6 atoms, 64 k-points, 6 steps): 7 s on 4 vCPUs (AMD EPYC)"}], "GGAs": [{"method": "AM05", "program": "VASP 6.6.1", "values": {"volume": 23.14, "a": 4.382, "c": 7.231}, "minus_measured": {"volume": -0.11, "a": -0.012, "c": 0.006}, "volume_above_measured_percent": -0.5}, {"method": "BLYP", "program": "our DFT code", "values": {"volume": 25.14, "a": 4.497, "c": 7.459}, "minus_measured": {"volume": 1.89, "a": 0.103, "c": 0.234}, "volume_above_measured_percent": 8.1, "vCPU_hours": 0.021, "longest_run": "Our DFT code, BLYP relaxation (6 atoms, 64 k-points, 8 steps): 9 s on 4 vCPUs (AMD EPYC)"}, {"method": "PBE", "program": "our DFT code", "values": {"volume": 23.98, "a": 4.432, "c": 7.325}, "minus_measured": {"volume": 0.73, "a": 0.038, "c": 0.1}, "volume_above_measured_percent": 3.2, "vCPU_hours": 0.018, "longest_run": "Our DFT code, PBE relaxation (6 atoms, 64 k-points, 6 steps): 6 s on 4 vCPUs (AMD EPYC)"}, {"method": "PBEsol", "program": "our DFT code", "values": {"volume": 22.54, "a": 4.344, "c": 7.165}, "minus_measured": {"volume": -0.71, "a": -0.05, "c": -0.06}, "volume_above_measured_percent": -3.1, "vCPU_hours": 0.019, "longest_run": "Our DFT code, PBEsol relaxation (6 atoms, 64 k-points, 6 steps): 6 s on 4 vCPUs (AMD EPYC)"}, {"method": "revPBE", "program": "our DFT code", "values": {"volume": 25.12, "a": 4.497, "c": 7.453}, "minus_measured": {"volume": 1.87, "a": 0.103, "c": 0.228}, "volume_above_measured_percent": 8.1, "vCPU_hours": 0.02, "longest_run": "Our DFT code, revPBE relaxation (6 atoms, 64 k-points, 7 steps): 8 s on 4 vCPUs (AMD EPYC)"}, {"method": "RPBE", "program": "our DFT code", "values": {"volume": 25.53, "a": 4.521, "c": 7.495}, "minus_measured": {"volume": 2.28, "a": 0.127, "c": 0.27}, "volume_above_measured_percent": 9.8, "vCPU_hours": 0.022, "longest_run": "Our DFT code, RPBE relaxation (6 atoms, 64 k-points, 7 steps): 11 s on 4 vCPUs (AMD EPYC)"}, {"method": "PBEsol, at 300 K with vibrations, on the crystal relaxed again in that", "program": "Our DFT code; the learned potential PET-OMAD; the learned potential PET-MAD; the learned potential PET-OMat", "relaxed_again_from": "r²SCAN", "calculation": "quasi-harmonic phonons", "notes": ["Learned potentials only chose its wavevectors and screened its stability."], "values": {"volume": 23.04}, "details": {"volume": "and 22.54 without them"}, "minus_measured": {"volume": -0.21}, "vCPU_hours": 0.36, "longest_run": "Our DFT code, PBEsol single point (24 atoms, 16 k-points): 24 s on 4 vCPUs (Intel Xeon)"}], "GGAs with dispersion forces": [{"method": "BEEF-vdW", "program": "VASP 6.6.1", "values": {"volume": 24.7, "a": 4.469, "c": 7.422}, "minus_measured": {"volume": 1.45, "a": 0.075, "c": 0.197}, "volume_above_measured_percent": 6.2}, {"method": "optB86b-vdW", "program": "VASP 6.6.1", "values": {"volume": 22.97, "a": 4.369, "c": 7.218}, "minus_measured": {"volume": -0.28, "a": -0.025, "c": -0.007}, "volume_above_measured_percent": -1.2}, {"method": "optB88-vdW", "program": "VASP 6.6.1", "values": {"volume": 23.21, "a": 4.383, "c": 7.25}, "minus_measured": {"volume": -0.04, "a": -0.011, "c": 0.025}, "volume_above_measured_percent": -0.1}, {"method": "PBE+D3", "program": "our DFT code", "values": {"volume": 23.25, "a": 4.385, "c": 7.255}, "minus_measured": {"volume": 0.0, "a": -0.009, "c": 0.03}, "volume_above_measured_percent": 0.0, "vCPU_hours": 0.018, "longest_run": "Our DFT code, PBE+D3 relaxation (6 atoms, 64 k-points, 5 steps): 5 s on 4 vCPUs (AMD EPYC)"}, {"method": "rev-vdW-DF2", "program": "VASP 6.6.1", "values": {"volume": 23.09, "a": 4.377, "c": 7.231}, "minus_measured": {"volume": -0.16, "a": -0.017, "c": 0.006}, "volume_above_measured_percent": -0.7}, {"method": "revPBE+D3", "program": "our DFT code", "values": {"volume": 23.64, "a": 4.407, "c": 7.303}, "minus_measured": {"volume": 0.39, "a": 0.013, "c": 0.078}, "volume_above_measured_percent": 1.7, "vCPU_hours": 0.018, "longest_run": "Our DFT code, revPBE+D3 relaxation (6 atoms, 64 k-points, 5 steps): 5 s on 4 vCPUs (Intel Xeon)"}, {"method": "rVV10", "program": "VASP 6.6.1", "values": {"volume": 23.42, "a": 4.398, "c": 7.264}, "minus_measured": {"volume": 0.17, "a": 0.004, "c": 0.039}, "volume_above_measured_percent": 0.7}, {"method": "vdW-DF-cx", "program": "VASP 6.6.1", "values": {"volume": 22.73, "a": 4.354, "c": 7.193}, "minus_measured": {"volume": -0.52, "a": -0.04, "c": -0.032}, "volume_above_measured_percent": -2.2}, {"method": "vdW-DF2", "program": "VASP 6.6.1", "values": {"volume": 24.88, "a": 4.484, "c": 7.423}, "minus_measured": {"volume": 1.63, "a": 0.09, "c": 0.198}, "volume_above_measured_percent": 7.0}, {"method": "vdW-DF3-opt2", "program": "VASP 6.6.1", "values": {"volume": 22.87, "a": 4.364, "c": 7.204}, "minus_measured": {"volume": -0.38, "a": -0.03, "c": -0.021}, "volume_above_measured_percent": -1.6}], "meta-GGAs": [{"method": "LAK", "program": "VASP 6.6.1", "values": {"volume": 23.8, "a": 4.431, "c": 7.273}, "minus_measured": {"volume": 0.55, "a": 0.037, "c": 0.048}, "volume_above_measured_percent": 2.4}, {"method": "MS2", "program": "VASP 6.6.1", "values": {"volume": 23.29, "a": 4.401, "c": 7.217}, "minus_measured": {"volume": 0.04, "a": 0.007, "c": -0.008}, "volume_above_measured_percent": 0.2}, {"method": "r²SCAN", "program": "our DFT code", "values": {"volume": 23.42, "a": 4.405, "c": 7.242}, "minus_measured": {"volume": 0.17, "a": 0.011, "c": 0.017}, "volume_above_measured_percent": 0.7, "vCPU_hours": 0.028, "longest_run": "Our DFT code, r²SCAN relaxation (6 atoms, 64 k-points, 5 steps): 10 s on 4 vCPUs (AMD EPYC)"}, {"method": "r²SCAN", "program": "VASP 6.6.1", "values": {"volume": 23.41, "a": 4.405, "c": 7.238}, "minus_measured": {"volume": 0.16, "a": 0.011, "c": 0.013}, "volume_above_measured_percent": 0.7}, {"method": "r²SCAN+D3", "program": "our DFT code", "values": {"volume": 23.09, "a": 4.383, "c": 7.209}, "minus_measured": {"volume": -0.16, "a": -0.011, "c": -0.016}, "volume_above_measured_percent": -0.7, "vCPU_hours": 0.029, "longest_run": "Our DFT code, r²SCAN+D3 relaxation (6 atoms, 64 k-points, 6 steps): 8 s on 4 vCPUs (AMD EPYC)"}, {"method": "r²SCAN+D4", "program": "our DFT code", "values": {"volume": 23.21, "a": 4.391, "c": 7.221}, "minus_measured": {"volume": -0.04, "a": -0.003, "c": -0.004}, "volume_above_measured_percent": -0.2, "vCPU_hours": 0.03, "longest_run": "Our DFT code, r²SCAN+D4 relaxation (6 atoms, 64 k-points, 6 steps): 12 s on 4 vCPUs (AMD EPYC)"}, {"method": "r²SCAN+rVV10", "program": "our DFT code", "values": {"volume": 22.94, "a": 4.375, "c": 7.189}, "minus_measured": {"volume": -0.31, "a": -0.019, "c": -0.036}, "volume_above_measured_percent": -1.3, "vCPU_hours": 0.096, "longest_run": "Our DFT code, r²SCAN+rVV10 relaxation (6 atoms, 64 k-points, 6 steps): 46 s on 4 vCPUs (AMD EPYC 7R43)"}, {"method": "SCAN", "program": "VASP 6.6.1", "values": {"volume": 23.22, "a": 4.392, "c": 7.222}, "minus_measured": {"volume": -0.03, "a": -0.002, "c": -0.003}, "volume_above_measured_percent": -0.1}, {"method": "r²SCAN, at 300 K with vibrations", "program": "Our DFT code; the learned potential PET-OMAD; the learned potential PET-MAD; the learned potential PET-OMat", "structure_from": "r²SCAN", "calculation": "quasi-harmonic phonons", "notes": ["Learned potentials only chose its wavevectors and screened its stability."], "values": {"volume": 23.91}, "details": {"volume": "and 23.42 without them"}, "minus_measured": {"volume": 0.66}, "vCPU_hours": 0.85, "longest_run": "Our DFT code, r²SCAN single point (24 atoms, 16 k-points): 87 s on 4 vCPUs (Intel Xeon)"}], "hybrid functionals": [{"method": "B3LYP", "program": "our DFT code", "values": {"volume": 24.47, "a": 4.463, "c": 7.369}, "minus_measured": {"volume": 1.22, "a": 0.069, "c": 0.144}, "volume_above_measured_percent": 5.2, "vCPU_hours": 0.18, "longest_run": "Our DFT code, B3LYP relaxation (6 atoms, 32 k-points, 5 steps): 28 s on 16 vCPUs (AMD EPYC)"}, {"method": "HSE06", "program": "our DFT code", "values": {"volume": 23.59, "a": 4.411, "c": 7.272}, "minus_measured": {"volume": 0.34, "a": 0.017, "c": 0.047}, "volume_above_measured_percent": 1.5, "vCPU_hours": 0.16, "longest_run": "Our DFT code, HSE06 relaxation (6 atoms, 32 k-points, 4 steps): 22 s on 16 vCPUs (AMD EPYC)"}, {"method": "HSE06+D3", "program": "our DFT code", "values": {"volume": 22.63, "a": 4.347, "c": 7.187}, "minus_measured": {"volume": -0.62, "a": -0.047, "c": -0.038}, "volume_above_measured_percent": -2.7, "vCPU_hours": 0.24, "longest_run": "Our DFT code, r²SCAN+rVV10 relaxation (6 atoms, 64 k-points, 6 steps): 46 s on 4 vCPUs (AMD EPYC 7R43)"}, {"method": "HSEsol", "program": "our DFT code", "values": {"volume": 22.53, "a": 4.346, "c": 7.157}, "minus_measured": {"volume": -0.72, "a": -0.048, "c": -0.068}, "volume_above_measured_percent": -3.1, "vCPU_hours": 0.19, "longest_run": "Our DFT code, HSEsol relaxation (6 atoms, 32 k-points, 6 steps): 29 s on 16 vCPUs (AMD EPYC)"}, {"method": "PBE0", "program": "our DFT code", "values": {"volume": 23.57, "a": 4.412, "c": 7.266}, "minus_measured": {"volume": 0.32, "a": 0.018, "c": 0.041}, "volume_above_measured_percent": 1.4, "vCPU_hours": 0.18, "longest_run": "Our DFT code, PBE0 relaxation (6 atoms, 32 k-points, 3 steps): 27 s on 16 vCPUs (AMD EPYC)"}, {"method": "r²SCAN0", "program": "our DFT code", "values": {"volume": 23.22, "a": 4.394, "c": 7.219}, "minus_measured": {"volume": -0.03, "a": 0.0, "c": -0.006}, "volume_above_measured_percent": -0.1, "vCPU_hours": 0.18, "longest_run": "Our DFT code, r²SCAN0 relaxation (6 atoms, 32 k-points, 5 steps): 26 s on 16 vCPUs (AMD EPYC)"}, {"method": "r²SCANh", "program": "our DFT code", "values": {"volume": 23.36, "a": 4.401, "c": 7.235}, "minus_measured": {"volume": 0.11, "a": 0.007, "c": 0.01}, "volume_above_measured_percent": 0.5, "vCPU_hours": 0.14, "longest_run": "Our DFT code, r²SCANh relaxation (6 atoms, 32 k-points, 4 steps): 19 s on 16 vCPUs (AMD EPYC)"}], "quantum Monte Carlo and coupled clusters": [{"method": "AFQMC", "program": "Our DFT code; VASP 6.6.1", "structure_from": "r²SCAN", "calculation": "AFQMC on the volume", "qualified_as": {"volume": "in a supercell of 6 atoms, carried to the infinite crystal by the RPA"}, "uncertainty_of_the_calculation": {"volume": 0.4}, "notes": ["Our DFT code calculated the energy by auxiliary-field quantum Monte Carlo (AFQMC) at 21.19, 23.42 and 25.88 Å³ per atom, in a supercell of 6 atoms at one k-point, with a basis made from PBEsol's orbitals. VASP carried it to the infinite crystal by the random-phase approximation (RPA) on Hartree–Fock orbitals. The cell's shape changes as it does under a slight pressure in r²SCAN. At each volume, r²SCAN relaxed the atoms."], "values": {"volume": 22.95}, "minus_measured": {"volume": -0.3}}]}, "without_a_value": [{"methods": ["revTPSS in VASP"], "why": "It gave no result. The electrons did not reach self-consistency."}, {"methods": ["OFR2 in VASP"], "why": "Our set-up doesn't run it."}]}